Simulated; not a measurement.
{"formula": "BeCl2", "space_group": "Ibam", "property": "formation and cohesive energy", "units": {"formation energy": "eV per atom", "cohesive energy": "eV per atom"}, "notes": ["A measured enthalpy of formation is usually for about 298 K, and from the elements in their standard states. It includes zero-point motion and the heat that the compound and its elements take up from 0 K, which a calculated formation energy leaves out.", "The measured volume is a single paper's, mostly at room temperature, and other papers' can differ from it by 1 or 2%.", "The starting structure is a measured one from the Crystallography Open Database, with 6 atoms in the primitive cell.", "A method without structure_from relaxed the crystal itself. Its time sums all of its runs on this crystal, with any search of magnetic orders. A method with structure_from starts from that ground state, whose runs its time leaves out, and so does one with relaxed_again_from, which then relaxes the crystal by its own method. Runs on elements and free atoms, which many crystals share, are mostly left out too. Machines differ, so like runs' times can differ severalfold. K-points are counted before symmetry."], "caution": "Some of these results are doubtful; see the notes after them.", "measured": [{"quantity": "enthalpy of formation", "value": -1.693, "conditions": "at 298 K, by calorimetry of reaction with chlorine, taken here to be of the form with space group Ibam", "source": "Gross et al., Transactions of the Faraday Society, 1966"}, {"quantity": "cohesive energy", "value": 3.65, "conditions": "as an enthalpy, which we made from the first enthalpy of formation above and the elements' measured enthalpies of atomisation at 298 K", "source": "for the elements, Cox et al., CODATA Key Values for Thermodynamics, 1989", "remark": "Vibrations, and the free atoms' spin–orbit coupling, usually put such a value below the cohesive energy that is calculated without them, most of all with light or with heavy elements."}], "calculated": {"learned potentials": [{"method": "MACE-MPA-0 (a learned potential that was trained on PBE), at its own relaxed structure and not DFT's", "program": "UPET 0.3.1; MACE 0.3.16; ASE 3.30", "values": {"formation energy": -1.439}, "minus_measured": {"formation energy": 0.254}, "vCPU_hours": 0.3, "longest_run": "The learned potentials MACE-MPA-0, PET-MAD, PET-OMat and PET-OMATPES, relaxation in each (48 atoms): 57 s on 4 vCPUs (AMD EPYC)", "time_is_shared_with": ["PET-MAD", "PET-OMATPES", "PET-OMat"]}, {"method": "PET-MAD (a learned potential that was trained on r²SCAN), at its own relaxed structure and not DFT's", "program": "UPET 0.3.1; MACE 0.3.16; ASE 3.30", "values": {"formation energy": -1.647}, "minus_measured": {"formation energy": 0.046}, "vCPU_hours": 0.3, "longest_run": "The learned potentials MACE-MPA-0, PET-MAD, PET-OMat and PET-OMATPES, relaxation in each (48 atoms): 57 s on 4 vCPUs (AMD EPYC)", "time_is_shared_with": ["PET-OMATPES", "PET-OMat", "MACE-MPA-0"]}, {"method": "PET-OMat (a learned potential that was trained on PBE), at its own relaxed structure and not DFT's", "program": "UPET 0.3.1; MACE 0.3.16; ASE 3.30", "values": {"formation energy": -1.437}, "minus_measured": {"formation energy": 0.256}, "vCPU_hours": 0.3, "longest_run": "The learned potentials MACE-MPA-0, PET-MAD, PET-OMat and PET-OMATPES, relaxation in each (48 atoms): 57 s on 4 vCPUs (AMD EPYC)", "time_is_shared_with": ["PET-MAD", "PET-OMATPES", "MACE-MPA-0"]}, {"method": "PET-OMATPES (a learned potential that was trained on r²SCAN), at its own relaxed structure and not DFT's", "program": "UPET 0.3.1; MACE 0.3.16; ASE 3.30", "values": {"formation energy": -1.646}, "minus_measured": {"formation energy": 0.047}, "vCPU_hours": 0.3, "longest_run": "The learned potentials MACE-MPA-0, PET-MAD, PET-OMat and PET-OMATPES, relaxation in each (48 atoms): 57 s on 4 vCPUs (AMD EPYC)", "time_is_shared_with": ["PET-MAD", "PET-OMat", "MACE-MPA-0"]}], "the local density approximation": [{"method": "LDA", "program": "our DFT code", "notes": ["Its PAW files were made for PBE, and in tests two programs' LDA formation energies typically differed by 0.01 eV per atom, and by 0.02 in oxides."], "values": {"formation energy": -1.605}, "minus_measured": {"formation energy": 0.088}, "volume_above_measured_percent": -10.5, "vCPU_hours": 0.038, "longest_run": "Our DFT code, LDA relaxation (6 atoms, 72 k-points, 8 steps): 9 s on 4 vCPUs (AMD EPYC)"}], "GGAs": [{"method": "BLYP", "program": "our DFT code", "caution": "Some of these results are doubtful; see the notes after them.", "values": {"formation energy": -1.581}, "minus_measured": {"formation energy": 0.112}, "volume_above_measured_percent": 235.3, "vCPU_hours": 0.091, "longest_run": "Our DFT code, BLYP relaxation (6 atoms, 72 k-points, 29 steps): 41 s on 4 vCPUs (AMD EPYC)"}, {"method": "PBE", "program": "VASP 6.6.1", "caution": "Some of these results are doubtful; see the notes after them.", "values": {"formation energy": -1.466}, "minus_measured": {"formation energy": 0.227}, "volume_above_measured_percent": 31.9}, {"method": "PBE", "program": "our DFT code", "caution": "Some of these results are doubtful; see the notes after them.", "values": {"formation energy": -1.476}, "minus_measured": {"formation energy": 0.217}, "volume_above_measured_percent": 32.1, "vCPU_hours": 0.047, "longest_run": "Our DFT code, PBE relaxation (6 atoms, 72 k-points, 10 steps): 11 s on 4 vCPUs (AMD EPYC)"}, {"method": "PBEsol", "program": "our DFT code", "values": {"formation energy": -1.483}, "minus_measured": {"formation energy": 0.21}, "volume_above_measured_percent": 14.7, "vCPU_hours": 0.047, "longest_run": "Our DFT code, PBEsol relaxation (6 atoms, 72 k-points, 10 steps): 11 s on 4 vCPUs (AMD EPYC)"}, {"method": "PBEsol", "program": "VASP 6.6.1", "values": {"formation energy": -1.475}, "minus_measured": {"formation energy": 0.218}, "volume_above_measured_percent": 14.7}, {"method": "revPBE", "program": "our DFT code", "caution": "Some of these results are doubtful; see the notes after them.", "values": {"formation energy": -1.434}, "minus_measured": {"formation energy": 0.259}, "volume_above_measured_percent": 81.5, "vCPU_hours": 0.058, "longest_run": "Our DFT code, revPBE relaxation (6 atoms, 72 k-points, 17 steps): 20 s on 4 vCPUs (AMD EPYC)"}, {"method": "RPBE", "program": "our DFT code", "caution": "Some of these results are doubtful; see the notes after them.", "values": {"formation energy": -1.442}, "minus_measured": {"formation energy": 0.251}, "volume_above_measured_percent": 51.4, "vCPU_hours": 0.051, "longest_run": "Our DFT code, RPBE relaxation (6 atoms, 72 k-points, 10 steps): 12 s on 4 vCPUs (AMD EPYC)"}], "GGAs with dispersion forces": [{"method": "BEEF-vdW", "program": "VASP 6.6.1", "values": {"formation energy": -1.547}, "minus_measured": {"formation energy": 0.146}, "volume_above_measured_percent": 8.7}, {"method": "optB86b-vdW", "program": "VASP 6.6.1", "values": {"formation energy": -1.613}, "minus_measured": {"formation energy": 0.08}, "volume_above_measured_percent": -3.6}, {"method": "optB88-vdW", "program": "VASP 6.6.1", "values": {"formation energy": -1.669}, "minus_measured": {"formation energy": 0.024}, "volume_above_measured_percent": -3.9}, {"method": "PBE+D3", "program": "our DFT code", "values": {"formation energy": -1.492}, "minus_measured": {"formation energy": 0.201}, "volume_above_measured_percent": -1.6, "vCPU_hours": 0.038, "longest_run": "Our DFT code, PBE+D3 relaxation (6 atoms, 72 k-points, 8 steps): 11 s on 4 vCPUs (AMD EPYC)"}, {"method": "rev-vdW-DF2", "program": "VASP 6.6.1", "values": {"formation energy": -1.582}, "minus_measured": {"formation energy": 0.111}, "volume_above_measured_percent": -3.1}, {"method": "revPBE+D3", "program": "our DFT code", "values": {"formation energy": -1.435}, "minus_measured": {"formation energy": 0.258}, "volume_above_measured_percent": -4.7, "vCPU_hours": 0.037, "longest_run": "Our DFT code, revPBE+D3 relaxation (6 atoms, 72 k-points, 8 steps): 11 s on 4 vCPUs (AMD EPYC)"}, {"method": "rVV10", "program": "VASP 6.6.1", "values": {"formation energy": -1.587}, "minus_measured": {"formation energy": 0.106}, "volume_above_measured_percent": -4.4}, {"method": "vdW-DF-cx", "program": "VASP 6.6.1", "values": {"formation energy": -1.574}, "minus_measured": {"formation energy": 0.119}, "volume_above_measured_percent": 2.3}, {"method": "vdW-DF2", "program": "VASP 6.6.1", "values": {"formation energy": -1.679}, "minus_measured": {"formation energy": 0.014}, "volume_above_measured_percent": 2.1}, {"method": "vdW-DF3-opt2", "program": "VASP 6.6.1", "values": {"formation energy": -1.602}, "minus_measured": {"formation energy": 0.091}, "volume_above_measured_percent": -5.5}, {"method": "BEEF-vdW, with its ensemble's spread", "program": "VASP 6.6.1", "relaxed_again_from": "r²SCAN+rVV10", "uncertainty_of_the_calculation": {"formation energy": 0.17}, "values": {"formation energy": -1.547}, "minus_measured": {"formation energy": 0.146}}], "meta-GGAs": [{"method": "LAK", "program": "VASP 6.6.1", "values": {"formation energy": -1.674}, "minus_measured": {"formation energy": 0.019}, "volume_above_measured_percent": -3.6}, {"method": "MS2", "program": "VASP 6.6.1", "values": {"formation energy": -1.546}, "minus_measured": {"formation energy": 0.147}, "volume_above_measured_percent": 12.4}, {"method": "revTPSS", "program": "VASP 6.6.1", "notes": ["In our tests this functional took one or more elements, which it isn't run on, to energies that seem too low by over 0.1 eV per atom. A compound could do the same."], "caution": "Some of these results are doubtful; see the notes after them.", "values": {"formation energy": -1.464}, "minus_measured": {"formation energy": 0.229}, "volume_above_measured_percent": 56.0}, {"method": "r²SCAN", "program": "our DFT code", "values": {"formation energy": -1.642, "cohesive energy": 3.77}, "minus_measured": {"formation energy": 0.051, "cohesive energy": 0.12}, "volume_above_measured_percent": 5.0, "vCPU_hours": 0.044, "longest_run": "Our DFT code, r²SCAN single point (6 atoms, 72 k-points, spin-polarised): 10 s on 4 vCPUs (Intel Xeon)"}, {"method": "r²SCAN", "program": "VASP 6.6.1", "values": {"formation energy": -1.635, "cohesive energy": 3.75}, "minus_measured": {"formation energy": 0.058, "cohesive energy": 0.1}, "volume_above_measured_percent": 5.0}, {"method": "r²SCAN", "program": "ABINIT 10.8.3", "values": {"formation energy": -1.637}, "minus_measured": {"formation energy": 0.056}, "volume_above_measured_percent": 5.4}, {"method": "r²SCAN+D3", "program": "our DFT code", "values": {"formation energy": -1.662}, "minus_measured": {"formation energy": 0.031}, "volume_above_measured_percent": -3.2, "vCPU_hours": 0.042, "longest_run": "Our DFT code, r²SCAN+D3 relaxation (6 atoms, 72 k-points, 9 steps): 11 s on 4 vCPUs (AMD EPYC)"}, {"method": "r²SCAN+D4", "program": "our DFT code", "values": {"formation energy": -1.686}, "minus_measured": {"formation energy": 0.007}, "volume_above_measured_percent": -1.3, "vCPU_hours": 0.043, "longest_run": "Our DFT code, r²SCAN+D4 relaxation (6 atoms, 300 k-points, 3 steps): 11 s on 4 vCPUs (AMD EPYC)"}, {"method": "r²SCAN+rVV10", "program": "our DFT code", "values": {"formation energy": -1.692, "cohesive energy": 3.86}, "minus_measured": {"formation energy": 0.001, "cohesive energy": 0.21}, "volume_above_measured_percent": -4.0, "vCPU_hours": 0.059, "longest_run": "Our DFT code, r²SCAN+rVV10 relaxation (6 atoms, 72 k-points, 8 steps): 15 s on 4 vCPUs (AMD EPYC)"}, {"method": "r²SCAN-L", "program": "VASP 6.6.1", "notes": ["In our tests this functional took one or more elements, which it isn't run on, to energies that seem too low by over 0.1 eV per atom. A compound could do the same."], "values": {"formation energy": -1.569}, "minus_measured": {"formation energy": 0.124}, "volume_above_measured_percent": 1.4}, {"method": "SCAN", "program": "VASP 6.6.1", "values": {"formation energy": -1.668}, "minus_measured": {"formation energy": 0.025}, "volume_above_measured_percent": 1.3}], "hybrid functionals": [{"method": "B3LYP", "program": "our DFT code", "caution": "Some of these results are doubtful; see the notes after them.", "values": {"formation energy": -1.652}, "minus_measured": {"formation energy": 0.041}, "volume_above_measured_percent": 188.8, "vCPU_hours": 0.41, "longest_run": "Our DFT code, B3LYP relaxation (6 atoms, 3×3×3 k-mesh, 21 steps): 43 s on 16 vCPUs (AMD EPYC)"}, {"method": "HSE06", "program": "our DFT code", "caution": "Some of these results are doubtful; see the notes after them.", "values": {"formation energy": -1.56}, "minus_measured": {"formation energy": 0.133}, "volume_above_measured_percent": 29.3, "vCPU_hours": 0.23, "longest_run": "Our DFT code, HSE06 relaxation (6 atoms, 3×3×3 k-mesh, 9 steps): 20 s on 16 vCPUs (AMD EPYC)"}, {"method": "HSE06", "program": "VASP 6.6.1", "caution": "Some of these results are doubtful; see the notes after them.", "values": {"formation energy": -1.55}, "minus_measured": {"formation energy": 0.143}, "volume_above_measured_percent": 30.4}, {"method": "HSE06+D3", "program": "our DFT code", "values": {"formation energy": -1.586}, "minus_measured": {"formation energy": 0.107}, "volume_above_measured_percent": -4.1, "vCPU_hours": 0.14, "longest_run": "Our DFT code, r²SCAN+rVV10 relaxation (6 atoms, 72 k-points, 8 steps): 15 s on 4 vCPUs (AMD EPYC)"}, {"method": "HSEsol", "program": "our DFT code", "values": {"formation energy": -1.572}, "minus_measured": {"formation energy": 0.121}, "volume_above_measured_percent": 13.7, "vCPU_hours": 0.59, "longest_run": "Our DFT code, HSEsol relaxation (6 atoms, 3×3×3 k-mesh, 8 steps): 1.8 min on 16 vCPUs (Intel Xeon)"}, {"method": "PBE0", "program": "our DFT code", "caution": "Some of these results are doubtful; see the notes after them.", "values": {"formation energy": -1.558}, "minus_measured": {"formation energy": 0.135}, "volume_above_measured_percent": 29.3, "vCPU_hours": 0.19, "longest_run": "Our DFT code, PBE0 relaxation (6 atoms, 3×3×3 k-mesh, 9 steps): 16 s on 16 vCPUs (AMD EPYC)"}, {"method": "r²SCAN0", "program": "our DFT code", "values": {"formation energy": -1.671}, "minus_measured": {"formation energy": 0.022}, "volume_above_measured_percent": 5.1, "vCPU_hours": 0.12, "longest_run": "Our DFT code, r²SCAN single point (6 atoms, 72 k-points, spin-polarised): 10 s on 4 vCPUs (Intel Xeon)"}, {"method": "r²SCANh", "program": "our DFT code", "values": {"formation energy": -1.654}, "minus_measured": {"formation energy": 0.039}, "volume_above_measured_percent": 5.0, "vCPU_hours": 0.15, "longest_run": "Our DFT code, r²SCANh relaxation (6 atoms, 3×3×3 k-mesh, 4 steps): 13 s on 16 vCPUs (AMD EPYC)"}], "the RPA": [{"method": "RPA", "program": "VASP 6.6.1", "structure_from": "r²SCAN+rVV10", "uncertainty_of_the_calculation": {"formation energy": 0.03, "cohesive energy": 0.05}, "notes": ["The RPA's orbitals, r²SCAN's and not PBEsol's, were chosen here partly because they matched measured energies and volumes slightly better, in tests that may have included this crystal."], "values": {"formation energy": -1.67, "cohesive energy": 3.51}, "minus_measured": {"formation energy": 0.02, "cohesive energy": -0.14}}], "quantum Monte Carlo and coupled clusters": [{"method": "AFQMC", "program": "Our DFT code; VASP 6.6.1", "structure_from": "r²SCAN+rVV10", "uncertainty_of_the_calculation": {"cohesive energy": 0.06}, "notes": ["Our DFT code calculated the energy by auxiliary-field quantum Monte Carlo (AFQMC) for the structure that r²SCAN+rVV10 relaxed, in a supercell of 6 atoms at one k-point, with a basis made from PBEsol's orbitals. VASP carried it to the infinite crystal by the random-phase approximation (RPA) on Hartree–Fock orbitals."], "values": {"cohesive energy": 3.77}, "minus_measured": {"cohesive energy": 0.12}}, {"method": "diffusion Monte Carlo", "program": "QMCPACK 4.4.0; Quantum ESPRESSO 7.5", "structure_from": "r²SCAN+rVV10", "uncertainty_of_the_calculation": {"cohesive energy": 0.07}, "values": {"cohesive energy": 3.7}, "minus_measured": {"cohesive energy": 0.05}, "notes_on_the_results": {"notes": ["The walks' statistics alone give an error of 0.018. In our tests this set-up bound three of four binary compounds of Be too weakly, by about 0.1 eV per atom, so the cohesive energy of BeCl₂ may be too low by about that much."]}}]}, "without_a_value": [{"methods": ["AM05 in VASP"], "why": "It ran, and gave no value of this that we count. Its report says: Elemental Cl couldn't be calculated in AM05, so there is no formation energy."}, {"methods": ["OFR2 in VASP"], "why": "Our set-up doesn't run it."}], "notes_on_the_results": {"notes_on_several_methods": [{"methods": ["BLYP", "revPBE", "RPBE", "revTPSS", "B3LYP"], "note": "Its relaxation moved far from the starting structure, so its bonding may differ from the real crystal's."}, {"methods": ["BLYP", "PBE", "revPBE", "RPBE", "revTPSS", "B3LYP", "HSE06", "PBE0"], "note": "Its layers, chains or molecules are all but unbound in this functional, so its volume probably depends on where the relaxation stopped."}]}}